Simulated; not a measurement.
{"formula": "LiBr", "space_group": "Fm-3m", "property": "heat capacity and entropy", "units": {"heat capacity": "J/(K·mol of atoms)", "standard entropy": "J/(K·mol of atoms)"}, "notes": ["A measured heat capacity is at constant pressure, and so tends to lie above one at constant volume. It also includes any share of the spins and of the conduction electrons.", "A measured entropy includes any share of the spins and of the conduction electrons, and what expansion adds, which a value at a fixed volume leaves out.", "The starting structure is a measured one from the Crystallography Open Database, with 2 atoms in the primitive cell.", "A method without structure_from relaxed the crystal itself. Its time sums all of its runs on this crystal, with any search of magnetic orders. A method with structure_from starts from that ground state, whose runs its time leaves out, and so does one with relaxed_again_from, which then relaxes the crystal by its own method. Runs on elements and free atoms, which many crystals share, are mostly left out too. Machines differ, so like runs' times can differ severalfold. K-points are counted before symmetry."], "measured": [{"quantity": "heat capacity", "value": 24.45, "conditions": "at 300 K", "source": "quoted by Nath et al., arXiv:1603.06924, 2016"}, {"quantity": "standard entropy", "value": 37.15, "conditions": "at 298 K", "source": "quoted by the CRC Handbook of Chemistry and Physics, 2000"}], "calculated": {"learned potentials": [{"method": "PET-MAD", "program": "the learned potential PET-MAD", "relaxed_again_from": "r²SCAN", "calculation": "harmonic phonons in a learned potential", "qualified_as": {"heat capacity": "harmonic, at constant volume, on a structure that the potential relaxed and DFT didn't, at 298 K", "standard entropy": "harmonic, on a structure that the potential relaxed and DFT didn't, at 298 K"}, "values": {"heat capacity": 23.7, "standard entropy": 37.2}, "minus_measured": {"heat capacity": -0.8, "standard entropy": 0.1}, "vCPU_hours": 0.032, "longest_run": "phonopy, phonon spectrum and thermal properties from given force constants (2 atoms): 2 s on 4 vCPUs (AMD EPYC)"}, {"method": "PET-MAD, quasi-harmonic to first order, at constant pressure, on a structure that the potential relaxed and DFT didn't, at 300 K", "program": "the learned potential PET-MAD", "relaxed_again_from": "r²SCAN", "calculation": "quasi-harmonic phonons in a learned potential", "values": {"heat capacity": 25.7}, "minus_measured": {"heat capacity": 1.2}, "vCPU_hours": 0.046, "longest_run": "The learned potential PET-MAD, relaxation, and quasi-harmonic phonons in supercells (2-atom unit cell): 29 s on 4 vCPUs (Intel Xeon)"}, {"method": "PET-OMAD", "program": "the learned potential PET-OMAD", "relaxed_again_from": "r²SCAN", "calculation": "harmonic phonons in a learned potential", "qualified_as": {"heat capacity": "harmonic, at constant volume, on a structure that the potential relaxed and DFT didn't, at 298 K", "standard entropy": "harmonic, on a structure that the potential relaxed and DFT didn't, at 298 K"}, "values": {"heat capacity": 23.5, "standard entropy": 36.1}, "minus_measured": {"heat capacity": -0.9, "standard entropy": -1.0}, "vCPU_hours": 0.027, "longest_run": "phonopy, phonon spectrum and thermal properties from given force constants (2 atoms): 2 s on 4 vCPUs (AMD EPYC)"}, {"method": "PET-OMAD, quasi-harmonic to first order, at constant pressure, on a structure that the potential relaxed and DFT didn't, at 300 K", "program": "the learned potential PET-OMAD", "relaxed_again_from": "r²SCAN", "calculation": "quasi-harmonic phonons in a learned potential", "values": {"heat capacity": 25.5}, "minus_measured": {"heat capacity": 1.1}, "vCPU_hours": 0.04, "longest_run": "The learned potential PET-OMAD, relaxation, and quasi-harmonic phonons in supercells (2-atom unit cell): 27 s on 4 vCPUs (AMD EPYC)"}, {"method": "PET-OMat", "program": "the learned potential PET-OMat", "relaxed_again_from": "r²SCAN", "calculation": "harmonic phonons in a learned potential", "qualified_as": {"heat capacity": "harmonic, at constant volume, on a structure that the potential relaxed and DFT didn't, at 298 K", "standard entropy": "harmonic, on a structure that the potential relaxed and DFT didn't, at 298 K"}, "values": {"heat capacity": 23.8, "standard entropy": 38.2}, "minus_measured": {"heat capacity": -0.6, "standard entropy": 1.1}, "vCPU_hours": 0.026, "longest_run": "phonopy, phonon dispersion from given force constants (2 atoms): 2 s on 4 vCPUs (AMD EPYC)"}], "GGAs": [{"method": "PBEsol, quasi-harmonic to first order, at constant pressure, with the electrons' part, if any, at 300 K, on the crystal relaxed again in that", "program": "The DFT code; the learned potential PET-OMAD; the learned potential PET-MAD; the learned potential PET-OMat", "relaxed_again_from": "r²SCAN", "calculation": "quasi-harmonic phonons", "notes": ["Learned potentials only chose its wavevectors and screened its stability."], "values": {"heat capacity": 25.7}, "minus_measured": {"heat capacity": 1.2}, "vCPU_hours": 0.11, "longest_run": "PBEsol single point (8 atoms, 72 k-points): 3 s on 4 vCPUs (Intel Xeon)"}], "meta-GGAs": [{"method": "r²SCAN, quasi-harmonic to first order, at constant pressure, with the electrons' part, if any, at 300 K", "program": "The DFT code; the learned potential PET-OMAD; the learned potential PET-MAD; the learned potential PET-OMat", "structure_from": "r²SCAN", "calculation": "quasi-harmonic phonons", "notes": ["Learned potentials only chose its wavevectors and screened its stability."], "values": {"heat capacity": 26.2}, "minus_measured": {"heat capacity": 1.8}, "vCPU_hours": 0.18, "longest_run": "r²SCAN single point (8 atoms, 60 k-points): 14 s on 4 vCPUs (Intel Xeon)"}]}, "without_a_value": [{"methods": ["quasi-harmonic phonons in a learned potential (potential: PET-OMat), on r²SCAN"], "why": "It ran, and gave no value of this that we count. Its report says: The expansion isn't settled, since some modes change so steeply with strain that the approximation fails by 300 K, as it does near a soft mode or in a very anharmonic crystal."}]}